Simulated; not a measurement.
{"formula": "CdCl2", "space_group": "R-3m", "property": "formation and cohesive energy", "units": {"formation energy": "eV per atom", "cohesive energy": "eV per atom"}, "notes": ["A measured enthalpy of formation is usually for about 298 K, and from the elements in their standard states. It includes zero-point motion and the heat that the compound and its elements take up from 0 K, which a calculated formation energy leaves out.", "The measured volume is a single paper's, mostly at room temperature, and other papers' can differ from it by 1 or 2%.", "The starting structure is a measured one from the Crystallography Open Database, with 3 atoms in the primitive cell.", "A method without structure_from relaxed the crystal itself. Its time sums all of its runs on this crystal, with any search of magnetic orders. A method with structure_from starts from that ground state, whose runs its time leaves out, and so does one with relaxed_again_from, which then relaxes the crystal by its own method. Runs on elements and free atoms, which many crystals share, are mostly left out too. Machines differ, so like runs' times can differ severalfold. K-points are counted before symmetry."], "caution": "Some of these results are doubtful; see the notes after them.", "measured": [{"quantity": "enthalpy of formation", "value": -1.35, "conditions": "at 298 K, taken here to be of the form with space group R-3m", "source": "quoted by Stevanović et al., Physical Review B, 2012"}, {"quantity": "cohesive energy", "value": 2.57, "conditions": "as an enthalpy, which we made from the first enthalpy of formation above and the elements' measured enthalpies of atomisation at 298 K", "source": "for the elements, Cox et al., CODATA Key Values for Thermodynamics, 1989", "remark": "Vibrations, and the free atoms' spin–orbit coupling, usually put such a value below the cohesive energy that is calculated without them, most of all with light or with heavy elements."}], "calculated": {"learned potentials": [{"method": "MACE-MPA-0 (a learned potential that was trained on PBE), at its own relaxed structure and not DFT's", "program": "UPET 0.3.1; MACE 0.3.16; ASE 3.30", "values": {"formation energy": -1.093}, "minus_measured": {"formation energy": 0.257}, "vCPU_hours": 0.32, "longest_run": "The learned potentials MACE-MPA-0, PET-MAD, PET-OMat and PET-OMATPES, relaxation in each (41 atoms): 91 s on 4 vCPUs (Intel Xeon)", "time_is_shared_with": ["PET-MAD", "PET-OMATPES"]}, {"method": "PET-MAD (a learned potential that was trained on r²SCAN), at its own relaxed structure and not DFT's", "program": "UPET 0.3.1; MACE 0.3.16; ASE 3.30", "values": {"formation energy": -1.378}, "minus_measured": {"formation energy": -0.028}, "vCPU_hours": 0.32, "longest_run": "The learned potentials MACE-MPA-0, PET-MAD, PET-OMat and PET-OMATPES, relaxation in each (41 atoms): 91 s on 4 vCPUs (Intel Xeon)", "time_is_shared_with": ["PET-OMATPES", "MACE-MPA-0"]}, {"method": "PET-OMATPES (a learned potential that was trained on r²SCAN), at its own relaxed structure and not DFT's", "program": "UPET 0.3.1; MACE 0.3.16; ASE 3.30", "values": {"formation energy": -1.348}, "minus_measured": {"formation energy": 0.002}, "vCPU_hours": 0.32, "longest_run": "The learned potentials MACE-MPA-0, PET-MAD, PET-OMat and PET-OMATPES, relaxation in each (41 atoms): 91 s on 4 vCPUs (Intel Xeon)", "time_is_shared_with": ["PET-MAD", "MACE-MPA-0"]}], "the local density approximation": [{"method": "LDA", "program": "our DFT code", "notes": ["Its PAW files were made for PBE, and in tests two programs' LDA formation energies typically differed by 0.01 eV per atom, and by 0.02 in oxides."], "values": {"formation energy": -1.265}, "minus_measured": {"formation energy": 0.085}, "volume_above_measured_percent": -6.9, "vCPU_hours": 0.024, "longest_run": "Our DFT code, LDA relaxation (3 atoms, 108 k-points, 7 steps): 8 s on 4 vCPUs (AMD EPYC)"}], "GGAs": [{"method": "BLYP", "program": "our DFT code", "caution": "Some of these results are doubtful; see the notes after them.", "values": {"formation energy": -1.141}, "minus_measured": {"formation energy": 0.209}, "volume_above_measured_percent": 96.4, "vCPU_hours": 0.053, "longest_run": "Our DFT code, BLYP relaxation, unconverged (3 atoms, 108 k-points, 30 steps): 30 s on 4 vCPUs (AMD EPYC)"}, {"method": "PBE", "program": "VASP 6.6.1", "values": {"formation energy": -1.136}, "minus_measured": {"formation energy": 0.214}, "volume_above_measured_percent": 18.7}, {"method": "PBE", "program": "our DFT code", "values": {"formation energy": -1.143}, "minus_measured": {"formation energy": 0.207}, "volume_above_measured_percent": 19.1, "vCPU_hours": 0.02, "longest_run": "Our DFT code, PBE single point (3 atoms, 108 k-points, spin-polarised): 5 s on 4 vCPUs (Intel Xeon)"}, {"method": "PBEsol", "program": "our DFT code", "values": {"formation energy": -1.153}, "minus_measured": {"formation energy": 0.197}, "volume_above_measured_percent": 5.6, "vCPU_hours": 0.024, "longest_run": "Our DFT code, PBEsol relaxation (3 atoms, 108 k-points, 9 steps): 10 s on 4 vCPUs (AMD EPYC)"}, {"method": "PBEsol", "program": "VASP 6.6.1", "values": {"formation energy": -1.145}, "minus_measured": {"formation energy": 0.205}, "volume_above_measured_percent": 5.5}, {"method": "revPBE", "program": "our DFT code", "caution": "Some of these results are doubtful; see the notes after them.", "values": {"formation energy": -1.083}, "minus_measured": {"formation energy": 0.267}, "volume_above_measured_percent": 44.5, "vCPU_hours": 0.046, "longest_run": "Our DFT code, revPBE relaxation (3 atoms, 108 k-points, 21 steps): 26 s on 4 vCPUs (AMD EPYC)"}, {"method": "RPBE", "program": "our DFT code", "caution": "Some of these results are doubtful; see the notes after them.", "values": {"formation energy": -1.097}, "minus_measured": {"formation energy": 0.253}, "volume_above_measured_percent": 32.8, "vCPU_hours": 0.028, "longest_run": "Our DFT code, RPBE relaxation (3 atoms, 108 k-points, 13 steps): 12 s on 4 vCPUs (AMD EPYC)"}], "GGAs with dispersion forces": [{"method": "BEEF-vdW", "program": "VASP 6.6.1", "values": {"formation energy": -1.244}, "minus_measured": {"formation energy": 0.106}, "volume_above_measured_percent": 10.2}, {"method": "optB86b-vdW", "program": "VASP 6.6.1", "values": {"formation energy": -1.276}, "minus_measured": {"formation energy": 0.074}, "volume_above_measured_percent": -0.2}, {"method": "optB88-vdW", "program": "VASP 6.6.1", "values": {"formation energy": -1.307}, "minus_measured": {"formation energy": 0.043}, "volume_above_measured_percent": 0.8}, {"method": "PBE+D3", "program": "our DFT code", "values": {"formation energy": -1.211}, "minus_measured": {"formation energy": 0.139}, "volume_above_measured_percent": 0.9, "vCPU_hours": 0.014, "longest_run": "Our DFT code, PBE+D3 relaxation (3 atoms, 108 k-points, 8 steps): 4 s on 4 vCPUs (Intel Xeon)"}, {"method": "rev-vdW-DF2", "program": "VASP 6.6.1", "values": {"formation energy": -1.243}, "minus_measured": {"formation energy": 0.107}, "volume_above_measured_percent": 0.4}, {"method": "revPBE+D3", "program": "our DFT code", "values": {"formation energy": -1.203}, "minus_measured": {"formation energy": 0.147}, "volume_above_measured_percent": -0.6, "vCPU_hours": 0.029, "longest_run": "Our DFT code, revPBE+D3 relaxation (3 atoms, 500 k-points, 6 steps): 10 s on 4 vCPUs (AMD EPYC)"}, {"method": "rVV10", "program": "VASP 6.6.1", "values": {"formation energy": -1.278}, "minus_measured": {"formation energy": 0.072}, "volume_above_measured_percent": 1.1}, {"method": "vdW-DF-cx", "program": "VASP 6.6.1", "values": {"formation energy": -1.231}, "minus_measured": {"formation energy": 0.119}, "volume_above_measured_percent": 0.6}, {"method": "vdW-DF2", "program": "VASP 6.6.1", "values": {"formation energy": -1.294}, "minus_measured": {"formation energy": 0.056}, "volume_above_measured_percent": 9.3}, {"method": "vdW-DF3-opt2", "program": "VASP 6.6.1", "values": {"formation energy": -1.264}, "minus_measured": {"formation energy": 0.086}, "volume_above_measured_percent": -1.1}, {"method": "BEEF-vdW, with its ensemble's spread", "program": "VASP 6.6.1", "relaxed_again_from": "r²SCAN+rVV10", "uncertainty_of_the_calculation": {"formation energy": 0.17}, "values": {"formation energy": -1.244}, "minus_measured": {"formation energy": 0.106}}], "meta-GGAs": [{"method": "LAK", "program": "VASP 6.6.1", "values": {"formation energy": -1.534}, "minus_measured": {"formation energy": -0.184}, "volume_above_measured_percent": 4.0}, {"method": "MS2", "program": "VASP 6.6.1", "values": {"formation energy": -1.169}, "minus_measured": {"formation energy": 0.181}, "volume_above_measured_percent": 7.2}, {"method": "revTPSS", "program": "VASP 6.6.1", "notes": ["In our tests this functional took one or more elements, which it isn't run on, to energies that seem too low by over 0.1 eV per atom. A compound could do the same."], "caution": "Some of these results are doubtful; see the notes after them.", "values": {"formation energy": -1.119}, "minus_measured": {"formation energy": 0.231}, "volume_above_measured_percent": 27.4}, {"method": "r²SCAN", "program": "our DFT code", "values": {"formation energy": -1.378, "cohesive energy": 2.6}, "minus_measured": {"formation energy": -0.028, "cohesive energy": 0.03}, "volume_above_measured_percent": 4.8, "vCPU_hours": 0.034, "longest_run": "Our DFT code, r²SCAN relaxation (3 atoms, 108 k-points, 7 steps): 13 s on 4 vCPUs (AMD EPYC)"}, {"method": "r²SCAN", "program": "VASP 6.6.1", "values": {"formation energy": -1.369, "cohesive energy": 2.58}, "minus_measured": {"formation energy": -0.019, "cohesive energy": 0.01}, "volume_above_measured_percent": 4.6}, {"method": "r²SCAN", "program": "ABINIT 10.8.3", "values": {"formation energy": -1.373}, "minus_measured": {"formation energy": -0.023}, "volume_above_measured_percent": 5.9}, {"method": "r²SCAN+D3", "program": "our DFT code", "values": {"formation energy": -1.418}, "minus_measured": {"formation energy": -0.068}, "volume_above_measured_percent": -0.4, "vCPU_hours": 0.041, "longest_run": "Our DFT code, r²SCAN+D3 relaxation (3 atoms, 108 k-points, 9 steps): 15 s on 4 vCPUs (AMD EPYC)"}, {"method": "r²SCAN+D4", "program": "our DFT code", "values": {"formation energy": -1.42}, "minus_measured": {"formation energy": -0.07}, "volume_above_measured_percent": 0.6, "vCPU_hours": 0.033, "longest_run": "Our DFT code, r²SCAN+D4 relaxation (3 atoms, 108 k-points, 9 steps): 14 s on 4 vCPUs (AMD EPYC)"}, {"method": "r²SCAN+rVV10", "program": "our DFT code", "values": {"formation energy": -1.429, "cohesive energy": 2.75}, "minus_measured": {"formation energy": -0.079, "cohesive energy": 0.18}, "volume_above_measured_percent": -1.1, "vCPU_hours": 0.073, "longest_run": "Our DFT code, r²SCAN+rVV10 relaxation (3 atoms, 108 k-points, 9 steps): 33 s on 4 vCPUs (AMD EPYC)"}, {"method": "r²SCAN-L", "program": "VASP 6.6.1", "notes": ["In our tests this functional took one or more elements, which it isn't run on, to energies that seem too low by over 0.1 eV per atom. A compound could do the same."], "values": {"formation energy": -1.335}, "minus_measured": {"formation energy": 0.015}, "volume_above_measured_percent": 3.3}, {"method": "SCAN", "program": "VASP 6.6.1", "values": {"formation energy": -1.358}, "minus_measured": {"formation energy": -0.008}, "volume_above_measured_percent": 3.4}], "hybrid functionals": [{"method": "B3LYP", "program": "our DFT code", "caution": "Some of these results are doubtful; see the notes after them.", "values": {"formation energy": -1.254}, "minus_measured": {"formation energy": 0.096}, "volume_above_measured_percent": 60.6, "vCPU_hours": 0.71, "longest_run": "Our DFT code, B3LYP relaxation (3 atoms, 32 k-points, 19 steps): 2.1 min on 16 vCPUs (AMD EPYC)"}, {"method": "HSE06", "program": "our DFT code", "values": {"formation energy": -1.244}, "minus_measured": {"formation energy": 0.106}, "volume_above_measured_percent": 17.0, "vCPU_hours": 0.28, "longest_run": "Our DFT code, HSE06 relaxation (3 atoms, 32 k-points, 12 steps): 34 s on 16 vCPUs (AMD EPYC)"}, {"method": "HSE06", "program": "VASP 6.6.1", "values": {"formation energy": -1.235}, "minus_measured": {"formation energy": 0.115}, "volume_above_measured_percent": 14.1}, {"method": "HSE06+D3", "program": "our DFT code", "values": {"formation energy": -1.302}, "minus_measured": {"formation energy": 0.048}, "volume_above_measured_percent": -2.3, "vCPU_hours": 0.32, "longest_run": "Our DFT code, HSE06+D3 relaxation (3 atoms, 49 k-points, 6 steps): 47 s on 16 vCPUs (AMD EPYC)"}, {"method": "HSEsol", "program": "our DFT code", "values": {"formation energy": -1.251}, "minus_measured": {"formation energy": 0.099}, "volume_above_measured_percent": 7.0, "vCPU_hours": 0.29, "longest_run": "Our DFT code, HSEsol relaxation (3 atoms, 32 k-points, 9 steps): 51 s on 16 vCPUs (AMD EPYC)"}, {"method": "PBE0", "program": "our DFT code", "values": {"formation energy": -1.251}, "minus_measured": {"formation energy": 0.099}, "volume_above_measured_percent": 16.8, "vCPU_hours": 0.47, "longest_run": "Our DFT code, PBE0 relaxation (3 atoms, 32 k-points, 12 steps): 79 s on 16 vCPUs (AMD EPYC)"}, {"method": "r²SCAN0", "program": "our DFT code", "values": {"formation energy": -1.421}, "minus_measured": {"formation energy": -0.071}, "volume_above_measured_percent": 5.2, "vCPU_hours": 0.15, "longest_run": "Our DFT code, r²SCAN0 relaxation (3 atoms, 32 k-points, 6 steps): 14 s on 16 vCPUs (AMD EPYC)"}, {"method": "r²SCANh", "program": "our DFT code", "values": {"formation energy": -1.396}, "minus_measured": {"formation energy": -0.046}, "volume_above_measured_percent": 5.6, "vCPU_hours": 0.23, "longest_run": "Our DFT code, r²SCANh relaxation (3 atoms, 32 k-points, 7 steps): 35 s on 16 vCPUs (Intel Xeon)"}], "the RPA": [{"method": "RPA", "program": "VASP 6.6.1", "structure_from": "r²SCAN+rVV10", "uncertainty_of_the_calculation": {"formation energy": 0.03, "cohesive energy": 0.06}, "notes": ["The RPA's orbitals, r²SCAN's and not PBEsol's, were chosen here partly because they matched measured energies and volumes slightly better, in tests that may have included this crystal."], "values": {"formation energy": -1.31, "cohesive energy": 2.43}, "minus_measured": {"formation energy": 0.04, "cohesive energy": -0.14}}], "quantum Monte Carlo and coupled clusters": [{"method": "AFQMC", "program": "Our DFT code; VASP 6.6.1", "structure_from": "r²SCAN+rVV10", "uncertainty_of_the_calculation": {"cohesive energy": 0.06}, "notes": ["Our DFT code calculated the energy by auxiliary-field quantum Monte Carlo (AFQMC) for the structure that r²SCAN+rVV10 relaxed, in a supercell of 9 atoms at one k-point, with a basis made from PBEsol's orbitals. VASP carried it to the infinite crystal by the random-phase approximation (RPA) on Hartree–Fock orbitals."], "values": {"cohesive energy": 2.61}, "minus_measured": {"cohesive energy": 0.04}}, {"method": "diffusion Monte Carlo", "program": "QMCPACK 4.4.0; Quantum ESPRESSO 7.5", "structure_from": "r²SCAN+rVV10", "uncertainty_of_the_calculation": {"cohesive energy": 0.09}, "values": {"cohesive energy": 2.49}, "minus_measured": {"cohesive energy": -0.08}}]}, "without_a_value": [{"methods": ["AM05 in VASP"], "why": "It ran, and gave no value of this that we count. Its report says: Elemental Cl couldn't be calculated in AM05, so there is no formation energy."}, {"methods": ["OFR2 in VASP"], "why": "Our set-up doesn't run it."}], "notes_on_the_results": {"notes_on_several_methods": [{"methods": ["BLYP", "revPBE", "RPBE", "revTPSS", "B3LYP"], "note": "Its relaxation moved far from the starting structure, so its bonding may differ from the real crystal's."}, {"methods": ["BLYP", "revPBE", "RPBE", "revTPSS", "B3LYP"], "note": "Its layers, chains or molecules are all but unbound in this functional, so its volume probably depends on where the relaxation stopped."}]}}